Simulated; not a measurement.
{"formula": "Al2O3", "space_group": "R-3c", "property": "cell", "units": {"volume": "Å³ per atom", "a": "Å", "c": "Å"}, "notes": ["The measured volume is a single paper's, mostly at room temperature, and other papers' can differ from it by 1 or 2%.", "A calculated cell leaves out zero-point and thermal expansion, unless its method names them.", "The starting structure is a measured one from the Crystallography Open Database, with 10 atoms in the primitive cell.", "A method without structure_from relaxed the crystal itself. Its time sums all of its runs on this crystal, with any search of magnetic orders. A method with structure_from starts from that ground state, whose runs its time leaves out, and so does one with relaxed_again_from, which then relaxes the crystal by its own method. Runs on elements and free atoms, which many crystals share, are mostly left out too. Machines differ, so like runs' times can differ severalfold. K-points are counted before symmetry."], "measured": [{"quantity": "volume", "value": 8.49, "conditions": "at 298 K", "source": "Schreyer et al., Journal of Applied Crystallography, 2014; COD 2300448"}, {"quantity": "a", "value": 4.758, "conditions": "at 298 K", "source": "Schreyer et al., Journal of Applied Crystallography, 2014; COD 2300448"}, {"quantity": "c", "value": 12.99, "conditions": "at 298 K", "source": "Schreyer et al., Journal of Applied Crystallography, 2014; COD 2300448"}], "calculated": {"the local density approximation": [{"method": "LDA", "program": "our DFT code", "values": {"volume": 8.32, "a": 4.729, "c": 12.892}, "minus_measured": {"volume": -0.17, "a": -0.029, "c": -0.098}, "volume_above_measured_percent": -2.0, "vCPU_hours": 0.031, "longest_run": "Our DFT code, LDA relaxation (10 atoms, 5×5×5 k-mesh, 5 steps): 14 s on 4 vCPUs (Intel Xeon)"}], "GGAs": [{"method": "AM05", "program": "VASP 6.6.1", "values": {"volume": 8.58, "a": 4.776, "c": 13.027}, "minus_measured": {"volume": 0.09, "a": 0.018, "c": 0.037}, "volume_above_measured_percent": 1.1}, {"method": "BLYP", "program": "our DFT code", "values": {"volume": 8.9, "a": 4.833, "c": 13.203}, "minus_measured": {"volume": 0.41, "a": 0.075, "c": 0.213}, "volume_above_measured_percent": 4.9, "vCPU_hours": 0.021, "longest_run": "Our DFT code, BLYP relaxation (10 atoms, 100 k-points, 7 steps): 6 s on 4 vCPUs (Intel Xeon)"}, {"method": "PBE", "program": "VASP 6.6.1", "values": {"volume": 8.75, "a": 4.807, "c": 13.118}, "minus_measured": {"volume": 0.26, "a": 0.049, "c": 0.128}, "volume_above_measured_percent": 3.1}, {"method": "PBE", "program": "our DFT code", "values": {"volume": 8.76, "a": 4.809, "c": 13.124}, "minus_measured": {"volume": 0.27, "a": 0.051, "c": 0.134}, "volume_above_measured_percent": 3.2, "vCPU_hours": 0.022, "longest_run": "Our DFT code, PBE single point with band energies (10 atoms, 100 k-points, bands at 101 k-points): 8 s on 4 vCPUs (Intel Xeon)"}, {"method": "PBEsol", "program": "our DFT code", "values": {"volume": 8.56, "a": 4.774, "c": 13.014}, "minus_measured": {"volume": 0.07, "a": 0.016, "c": 0.024}, "volume_above_measured_percent": 0.9, "vCPU_hours": 0.017, "longest_run": "Our DFT code, PBEsol relaxation (10 atoms, 100 k-points, 6 steps): 5 s on 4 vCPUs (Intel Xeon)"}, {"method": "PBEsol", "program": "VASP 6.6.1", "values": {"volume": 8.57, "a": 4.776, "c": 13.017}, "minus_measured": {"volume": 0.08, "a": 0.018, "c": 0.027}, "volume_above_measured_percent": 0.9}, {"method": "revPBE", "program": "our DFT code", "values": {"volume": 8.91, "a": 4.834, "c": 13.201}, "minus_measured": {"volume": 0.42, "a": 0.076, "c": 0.211}, "volume_above_measured_percent": 4.9, "vCPU_hours": 0.024, "longest_run": "Our DFT code, revPBE single point with band energies (10 atoms, 100 k-points, bands at 101 k-points): 7 s on 4 vCPUs (Intel Xeon)"}, {"method": "RPBE", "program": "our DFT code", "values": {"volume": 8.95, "a": 4.843, "c": 13.226}, "minus_measured": {"volume": 0.46, "a": 0.085, "c": 0.236}, "volume_above_measured_percent": 5.5, "vCPU_hours": 0.027, "longest_run": "Our DFT code, RPBE single point (10 atoms, 100 k-points, spin-polarised): 9 s on 4 vCPUs (Intel Xeon)"}, {"method": "PBEsol, at 300 K with vibrations, on the crystal relaxed again in that", "program": "Our DFT code; the learned potential PET-OMAD; the learned potential PET-MAD; the learned potential PET-OMat", "relaxed_again_from": "r²SCAN", "calculation": "quasi-harmonic phonons", "notes": ["Learned potentials only chose its wavevectors and screened its stability."], "values": {"volume": 8.67}, "details": {"volume": "and 8.56 without them"}, "minus_measured": {"volume": 0.18}, "vCPU_hours": 2.1, "longest_run": "Our DFT code, PBEsol single point (20 atoms, 75 k-points): 34 s on 4 vCPUs (Intel Xeon)"}], "GGAs with dispersion forces": [{"method": "BEEF-vdW", "program": "VASP 6.6.1", "values": {"volume": 8.78, "a": 4.813, "c": 13.124}, "minus_measured": {"volume": 0.29, "a": 0.055, "c": 0.134}, "volume_above_measured_percent": 3.4}, {"method": "optB86b-vdW", "program": "VASP 6.6.1", "values": {"volume": 8.65, "a": 4.791, "c": 13.057}, "minus_measured": {"volume": 0.16, "a": 0.033, "c": 0.067}, "volume_above_measured_percent": 1.9}, {"method": "optB88-vdW", "program": "VASP 6.6.1", "values": {"volume": 8.69, "a": 4.797, "c": 13.077}, "minus_measured": {"volume": 0.2, "a": 0.039, "c": 0.087}, "volume_above_measured_percent": 2.3}, {"method": "PBE+D3", "program": "our DFT code", "values": {"volume": 8.6, "a": 4.78, "c": 13.038}, "minus_measured": {"volume": 0.11, "a": 0.022, "c": 0.048}, "volume_above_measured_percent": 1.3, "vCPU_hours": 0.021, "longest_run": "Our DFT code, PBE+D3 relaxation (10 atoms, 100 k-points, 5 steps): 7 s on 4 vCPUs (Intel Xeon)"}, {"method": "rev-vdW-DF2", "program": "VASP 6.6.1", "values": {"volume": 8.66, "a": 4.792, "c": 13.059}, "minus_measured": {"volume": 0.17, "a": 0.034, "c": 0.069}, "volume_above_measured_percent": 2.0}, {"method": "revPBE+D3", "program": "our DFT code", "values": {"volume": 8.58, "a": 4.776, "c": 13.027}, "minus_measured": {"volume": 0.09, "a": 0.018, "c": 0.037}, "volume_above_measured_percent": 1.1, "vCPU_hours": 0.026, "longest_run": "Our DFT code, revPBE+D3 single point with band energies (10 atoms, 100 k-points, bands at 101 k-points): 8 s on 4 vCPUs (Intel Xeon)"}, {"method": "rVV10", "program": "VASP 6.6.1", "values": {"volume": 8.84, "a": 4.825, "c": 13.147}, "minus_measured": {"volume": 0.35, "a": 0.067, "c": 0.157}, "volume_above_measured_percent": 4.1}, {"method": "vdW-DF-cx", "program": "VASP 6.6.1", "values": {"volume": 8.62, "a": 4.786, "c": 13.041}, "minus_measured": {"volume": 0.13, "a": 0.028, "c": 0.051}, "volume_above_measured_percent": 1.6}, {"method": "vdW-DF2", "program": "VASP 6.6.1", "values": {"volume": 9.02, "a": 4.857, "c": 13.248}, "minus_measured": {"volume": 0.53, "a": 0.099, "c": 0.258}, "volume_above_measured_percent": 6.3}, {"method": "vdW-DF3-opt2", "program": "VASP 6.6.1", "values": {"volume": 8.63, "a": 4.787, "c": 13.042}, "minus_measured": {"volume": 0.14, "a": 0.029, "c": 0.052}, "volume_above_measured_percent": 1.6}], "meta-GGAs": [{"method": "LAK", "program": "VASP 6.6.1", "values": {"volume": 8.56, "a": 4.771, "c": 13.026}, "minus_measured": {"volume": 0.07, "a": 0.013, "c": 0.036}, "volume_above_measured_percent": 0.8}, {"method": "MS2", "program": "VASP 6.6.1", "values": {"volume": 8.47, "a": 4.758, "c": 12.97}, "minus_measured": {"volume": -0.02, "a": 0.0, "c": -0.02}, "volume_above_measured_percent": -0.2}, {"method": "revTPSS", "program": "VASP 6.6.1", "values": {"volume": 8.61, "a": 4.783, "c": 13.039}, "minus_measured": {"volume": 0.12, "a": 0.025, "c": 0.049}, "volume_above_measured_percent": 1.5}, {"method": "r²SCAN", "program": "our DFT code", "values": {"volume": 8.5, "a": 4.759, "c": 12.995}, "minus_measured": {"volume": 0.01, "a": 0.001, "c": 0.005}, "volume_above_measured_percent": 0.1, "vCPU_hours": 0.038, "longest_run": "Our DFT code, r²SCAN relaxation (10 atoms, 100 k-points, 5 steps): 18 s on 4 vCPUs (Intel Xeon)"}, {"method": "r²SCAN", "program": "VASP 6.6.1", "values": {"volume": 8.48, "a": 4.755, "c": 12.987}, "minus_measured": {"volume": -0.01, "a": -0.003, "c": -0.003}, "volume_above_measured_percent": -0.1}, {"method": "r²SCAN", "program": "ABINIT 10.8.3", "values": {"volume": 8.51, "a": 4.762, "c": 13.002}, "minus_measured": {"volume": 0.02, "a": 0.004, "c": 0.012}, "volume_above_measured_percent": 0.3}, {"method": "r²SCAN+D3", "program": "our DFT code", "values": {"volume": 8.43, "a": 4.746, "c": 12.957}, "minus_measured": {"volume": -0.06, "a": -0.012, "c": -0.033}, "volume_above_measured_percent": -0.8, "vCPU_hours": 0.043, "longest_run": "Our DFT code, r²SCAN+D3 single point (10 atoms, 100 k-points, spin-polarised): 17 s on 4 vCPUs (Intel Xeon)"}, {"method": "r²SCAN+D4", "program": "our DFT code", "values": {"volume": 8.44, "a": 4.748, "c": 12.963}, "minus_measured": {"volume": -0.05, "a": -0.01, "c": -0.027}, "volume_above_measured_percent": -0.6, "vCPU_hours": 0.051, "longest_run": "Our DFT code, r²SCAN+D4 single point (10 atoms, 100 k-points, spin-polarised): 18 s on 4 vCPUs (Intel Xeon)"}, {"method": "r²SCAN+rVV10", "program": "our DFT code", "values": {"volume": 8.46, "a": 4.752, "c": 12.972}, "minus_measured": {"volume": -0.03, "a": -0.006, "c": -0.018}, "volume_above_measured_percent": -0.4, "vCPU_hours": 0.11, "longest_run": "Our DFT code, r²SCAN+rVV10 relaxation (10 atoms, 100 k-points, 5 steps): 38 s on 4 vCPUs (Intel Xeon)"}, {"method": "SCAN", "program": "VASP 6.6.1", "values": {"volume": 8.44, "a": 4.749, "c": 12.963}, "minus_measured": {"volume": -0.05, "a": -0.009, "c": -0.027}, "volume_above_measured_percent": -0.6}, {"method": "r²SCAN, at 300 K with vibrations", "program": "Our DFT code; the learned potential PET-OMAD; the learned potential PET-MAD; the learned potential PET-OMat", "structure_from": "r²SCAN", "calculation": "quasi-harmonic phonons", "notes": ["Learned potentials only chose its wavevectors and screened its stability."], "values": {"volume": 8.59}, "details": {"volume": "and 8.50 without them"}, "minus_measured": {"volume": 0.1}, "vCPU_hours": 4.8, "longest_run": "Our DFT code, r²SCAN single point (20 atoms, 75 k-points): 64 s on 4 vCPUs (Intel Xeon)"}], "hybrid functionals": [{"method": "B3LYP", "program": "our DFT code", "values": {"volume": 8.61, "a": 4.779, "c": 13.061}, "minus_measured": {"volume": 0.12, "a": 0.021, "c": 0.071}, "volume_above_measured_percent": 1.4, "vCPU_hours": 0.23, "longest_run": "Our DFT code, B3LYP relaxation (10 atoms, 50 k-points, 6 steps): 25 s on 16 vCPUs (Intel Xeon)"}, {"method": "HSE06", "program": "our DFT code", "values": {"volume": 8.46, "a": 4.753, "c": 12.977}, "minus_measured": {"volume": -0.03, "a": -0.005, "c": -0.013}, "volume_above_measured_percent": -0.3, "vCPU_hours": 0.31, "longest_run": "Our DFT code, HSE06 relaxation (10 atoms, 50 k-points, 4 steps): 47 s on 16 vCPUs (Intel Xeon)"}, {"method": "HSE06", "program": "VASP 6.6.1", "values": {"volume": 8.47, "a": 4.754, "c": 12.979}, "minus_measured": {"volume": -0.02, "a": -0.004, "c": -0.011}, "volume_above_measured_percent": -0.3}, {"method": "HSE06+D3", "program": "our DFT code", "values": {"volume": 8.3, "a": 4.722, "c": 12.889}, "minus_measured": {"volume": -0.19, "a": -0.036, "c": -0.101}, "volume_above_measured_percent": -2.3, "vCPU_hours": 0.34, "longest_run": "Our DFT code, r²SCAN+rVV10 relaxation (10 atoms, 100 k-points, 5 steps): 38 s on 4 vCPUs (Intel Xeon)"}, {"method": "HSEsol", "program": "our DFT code", "values": {"volume": 8.33, "a": 4.729, "c": 12.906}, "minus_measured": {"volume": -0.16, "a": -0.029, "c": -0.084}, "volume_above_measured_percent": -1.8, "vCPU_hours": 0.65, "longest_run": "Our DFT code, HSEsol relaxation (10 atoms, 50 k-points, 6 steps): 1.8 min on 16 vCPUs (Intel Xeon)"}, {"method": "PBE0", "program": "our DFT code", "values": {"volume": 8.46, "a": 4.753, "c": 12.977}, "minus_measured": {"volume": -0.03, "a": -0.005, "c": -0.013}, "volume_above_measured_percent": -0.3, "vCPU_hours": 0.33, "longest_run": "Our DFT code, PBE0 relaxation (10 atoms, 50 k-points, 4 steps): 55 s on 16 vCPUs (Intel Xeon)"}, {"method": "r²SCAN0", "program": "our DFT code", "values": {"volume": 8.32, "a": 4.726, "c": 12.909}, "minus_measured": {"volume": -0.17, "a": -0.032, "c": -0.081}, "volume_above_measured_percent": -1.9, "vCPU_hours": 0.2, "longest_run": "Our DFT code, r²SCAN0 relaxation (10 atoms, 50 k-points, 5 steps): 21 s on 16 vCPUs (Intel Xeon)"}, {"method": "r²SCANh", "program": "our DFT code", "values": {"volume": 8.42, "a": 4.745, "c": 12.96}, "minus_measured": {"volume": -0.07, "a": -0.013, "c": -0.03}, "volume_above_measured_percent": -0.8, "vCPU_hours": 0.37, "longest_run": "Our DFT code, r²SCANh single point with band energies (10 atoms, 4×4×4 k-mesh, bands at 1 k-point): 46 s on 16 vCPUs (Intel Xeon)"}], "quantum Monte Carlo and coupled clusters": [{"method": "AFQMC", "program": "Our DFT code; VASP 6.6.1", "structure_from": "r²SCAN", "calculation": "AFQMC on the volume", "qualified_as": {"volume": "in a supercell of 10 atoms, carried to the infinite crystal by the RPA"}, "uncertainty_of_the_calculation": {"volume": 0.09}, "notes": ["Our DFT code calculated the energy by auxiliary-field quantum Monte Carlo (AFQMC) at 7.69, 8.50 and 9.39 Å³ per atom, in a supercell of 10 atoms at one k-point, with a basis made from PBEsol's orbitals. VASP carried it to the infinite crystal by the random-phase approximation (RPA) on Hartree–Fock orbitals. The cell's shape changes as it does under a slight pressure in r²SCAN. At each volume, r²SCAN relaxed the atoms.", "Correlation in the outer cores of Al and As is left out here, and in tests with the RPA that omission enlarged three compounds' volumes by 0.7 to 2.5%."], "values": {"volume": 8.58}, "minus_measured": {"volume": 0.09}}]}, "without_a_value": [{"methods": ["r²SCAN-L in VASP"], "why": "Our set-up doesn't run it."}, {"methods": ["OFR2 in VASP"], "why": "Our set-up doesn't run it."}]}